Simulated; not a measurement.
{"formula": "SmS", "space_group": "Fm-3m", "property": "stiffness", "units": {"bulk modulus": "GPa"}, "notes": ["Crystals usually soften as they warm, so a modulus that is measured at room temperature tends to lie below the true one at 0 K.", "The starting structure is a measured one from the Crystallography Open Database, with 2 atoms in the primitive cell.", "Its ground states have the 4f electrons of Sm in the valence, without multiplets, so a moment is a spin moment alone. The real Sm²⁺ ion has no moment in its ground state, since its orbital moment cancels its spin. So the magnetic order here isn't real, though in our tests with r²SCAN+U it moved the gap by 0.5 eV.", "The ground states with a U are in r²SCAN+U (U = 5 eV on Sm), LDA+U (U = 5 eV on Sm), PBE+U (U = 5 eV on Sm) and PBEsol+U (U = 5 eV on Sm).", "Each ground state has the lowest of a few collinear magnetic orders, which needn't be the real crystal's.", "A method without structure_from relaxed the crystal itself. Its time sums all of its runs on this crystal, with any search of magnetic orders. A method with structure_from starts from that ground state, whose runs its time leaves out, and so does one with relaxed_again_from, which then relaxes the crystal by its own method. Runs on elements and free atoms, which many crystals share, are mostly left out too. Machines differ, so like runs' times can differ severalfold. K-points are counted before symmetry."], "notes_on_several_methods": [{"methods": ["LDA", "PBE", "PBEsol", "revPBE", "RPBE", "r²SCAN+rVV10"], "note": "The ground state's runs didn't search the filling of the open d or f shell, so a state of lower energy, perhaps with a gap, may have been missed."}], "measured": [{"quantity": "bulk modulus", "value": 47.6, "conditions": "give or take 5, in the semiconducting phase, with divalent samarium", "source": "quoted by Svane et al., arXiv:cond-mat/0407349, 2004"}], "calculated": {"the local density approximation": [{"method": "LDA", "program": "dft", "structure_from": "LDA", "calculation": "small strains", "magnetic_order_of_its_ground_state": "ferromagnetic", "values": {"bulk modulus": 73.0}, "minus_measured": {"bulk modulus": 25.4}, "vCPU_hours": 0.6, "longest_run": "LDA relaxation in a fixed cell for the elastic constants (2 atoms, 21×21×21 k-mesh, spin-polarised, 1 step): 73 s on 16 vCPUs (Intel Xeon)"}], "GGAs": [{"method": "PBE", "program": "dft", "structure_from": "PBE", "calculation": "small strains", "magnetic_order_of_its_ground_state": "ferromagnetic", "values": {"bulk modulus": 55.3}, "minus_measured": {"bulk modulus": 7.7}, "vCPU_hours": 0.28, "longest_run": "PBE relaxation in a fixed cell for the elastic constants (2 atoms, 20×20×20 k-mesh, spin-polarised, 1 step): 45 s on 16 vCPUs (Intel Xeon)"}, {"method": "revPBE", "program": "dft", "structure_from": "revPBE", "calculation": "small strains", "magnetic_order_of_its_ground_state": "ferromagnetic, undecided", "values": {"bulk modulus": 48.9}, "minus_measured": {"bulk modulus": 1.3}, "vCPU_hours": 0.63, "longest_run": "revPBE relaxation in a fixed cell for the elastic constants (2 atoms, 20×20×20 k-mesh, spin-polarised, 1 step): 66 s on 16 vCPUs (Intel Xeon)"}, {"method": "RPBE", "program": "dft", "structure_from": "RPBE", "calculation": "small strains", "magnetic_order_of_its_ground_state": "ferromagnetic, undecided", "values": {"bulk modulus": 47.4}, "minus_measured": {"bulk modulus": -0.2}, "vCPU_hours": 0.66, "longest_run": "RPBE relaxation in a fixed cell for the elastic constants (2 atoms, 20×20×20 k-mesh, spin-polarised, 1 step): 75 s on 16 vCPUs (Intel Xeon)"}], "meta-GGAs": [{"method": "r²SCAN+rVV10", "program": "dft", "structure_from": "r²SCAN+rVV10", "calculation": "small strains", "magnetic_order_of_its_ground_state": "ferromagnetic", "values": {"bulk modulus": 60.5}, "minus_measured": {"bulk modulus": 12.9}, "vCPU_hours": 0.9, "longest_run": "r²SCAN+rVV10 relaxation in a fixed cell for the elastic constants (2 atoms, 20×20×20 k-mesh, spin-polarised, 1 step): 93 s on 16 vCPUs (Intel Xeon)"}], "functionals with a Hubbard U": [], "hybrid functionals": [{"method": "B3LYP", "program": "dft", "structure_from": "B3LYP", "calculation": "small strains in a hybrid", "magnetic_order_of_its_ground_state": "ferromagnetic", "caution": "Some of these results are doubtful; see the notes after them.", "values": {"bulk modulus": 46.6}, "minus_measured": {"bulk modulus": -1.0}, "vCPU_hours": 4.1, "longest_run": "B3LYP relaxation in a fixed cell for the elastic constants (2 atoms, 9×9×9 k-mesh, spin-polarised, 1 step): 4.5 min on 16 vCPUs (AMD EPYC)", "notes_on_the_results": {"notes": ["The DFT code strained the relaxed crystal in B3LYP. Its stresses aren't corrected for its coarse k-mesh, since r²SCAN may not hold this insulator's state."]}}, {"method": "PBE0", "program": "dft", "structure_from": "PBE0", "calculation": "small strains in a hybrid", "magnetic_order_of_its_ground_state": "ferromagnetic", "notes": ["The DFT code strained the relaxed crystal in PBE0. Its stresses aren't corrected for its coarse k-mesh, since r²SCAN may not hold this insulator's state."], "values": {"bulk modulus": 50.0}, "minus_measured": {"bulk modulus": 2.4}, "vCPU_hours": 4.8, "longest_run": "PBE0 relaxation in a fixed cell for the elastic constants (2 atoms, 9×9×9 k-mesh, spin-polarised, 1 step): 5.6 min on 16 vCPUs (AMD EPYC)"}, {"method": "r²SCAN0", "program": "dft", "structure_from": "r²SCAN0", "calculation": "small strains in a hybrid", "magnetic_order_of_its_ground_state": "ferromagnetic", "caution": "Some of these results are doubtful; see the notes after them.", "values": {"bulk modulus": 52.7}, "minus_measured": {"bulk modulus": 5.1}, "vCPU_hours": 11, "longest_run": "r²SCAN0 relaxation in a fixed cell for the elastic constants (2 atoms, 9×9×9 k-mesh, spin-polarised, 1 step): 10 min on 16 vCPUs (AMD EPYC)", "notes_on_the_results": {"notes": ["The DFT code strained the relaxed crystal in r²SCAN0. Its stresses aren't corrected for its coarse k-mesh, since r²SCAN may not hold this insulator's state."]}}]}, "without_a_value": [{"methods": ["small strains, on BLYP"], "why": "It ran, and gave no value of this that we count. Its report says: Stiffness: no reliable result. A strained cell lies 0.4 meV per atom lower than it would if its stress were linear in the strain, so the stresses give no reliable elastic constants. That can happen where a strain lets an open shell's orbitals or spins settle into another state, or where the crystal is near an instability."}, {"methods": ["small strains, on r²SCAN"], "why": "It ran, and gave no value of this that we count. Its report says: Stiffness: no reliable result. The energy jumps in a strained cell, as it does where the electrons end in another state, so the stresses give no reliable elastic constants."}, {"methods": ["small strains in HSE06, on HSE06"], "why": "It ran, and gave no value of this that we count. Its report says: There are no elastic constants in HSE06. It has little or no gap there, and r²SCAN, which puts its 4f levels at the Fermi level, can't correct its stresses for the coarse k-mesh."}, {"methods": ["small strains in a hybrid, on HSEsol"], "why": "It ran, and gave no value of this that we count. Its report says: There are no elastic constants in HSEsol. It has little or no gap there, and r²SCAN, which puts its 4f levels at the Fermi level, can't correct its stresses for the coarse k-mesh."}, {"methods": ["small strains in a hybrid, on r²SCANh"], "why": "It ran, and gave no value of this that we count. Its report says: There are no elastic constants in r²SCANh. It has little or no gap there, and r²SCAN, which puts its 4f levels at the Fermi level, can't correct its stresses for the coarse k-mesh."}]}